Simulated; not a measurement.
{"formula": "Cu12Sb4S13", "space_group": "I-43m", "property": "cell", "units": {"volume": "Å³ per atom", "a": "Å"}, "notes": ["The measured volume is a single paper's, mostly at room temperature, and other papers' can differ from it by 1 or 2%.", "A calculated cell leaves out zero-point and thermal expansion, unless its method names them.", "The starting structure is a measured one from the Crystallography Open Database, with 29 atoms in the primitive cell.", "Each ground state has the lowest of a few collinear magnetic orders, which needn't be the real crystal's.", "A method without structure_from relaxed the crystal itself. Its time sums all of its runs on this crystal, with any search of magnetic orders. A method with structure_from starts from that ground state, whose runs its time leaves out, and so does one with relaxed_again_from, which then relaxes the crystal by its own method. Runs on elements and free atoms, which many crystals share, are mostly left out too. Machines differ, so like runs' times can differ severalfold. K-points are counted before symmetry."], "notes_on_several_methods": [{"methods": ["BLYP", "revPBE", "RPBE", "BEEF-vdW", "vdW-DF2", "LAK", "MS2", "revTPSS", "r²SCAN in our DFT code", "r²SCAN in VASP 6.6.1", "r²SCAN+D3", "r²SCAN+D4", "r²SCAN+rVV10", "SCAN"], "note": "The ground state's runs didn't search the filling of the open d or f shell, so a state of lower energy, perhaps with a gap, may have been missed."}], "measured": [{"quantity": "volume", "value": 19.0, "conditions": "at 295 K", "source": "Pfitzner et al., Acta Crystallographica B, 1997; COD 2101864"}, {"quantity": "a", "value": 10.329, "conditions": "at 295 K", "source": "Pfitzner et al., Acta Crystallographica B, 1997; COD 2101864"}], "calculated": {"the local density approximation": [{"method": "LDA", "program": "our DFT code", "values": {"volume": 17.58, "a": 10.065}, "minus_measured": {"volume": -1.42, "a": -0.264}, "volume_above_measured_percent": -7.5, "magnetic_order": "none", "vCPU_hours": 2.2, "longest_run": "Our DFT code, LDA single point (29 atoms, 4×4×4 k-mesh, spin-polarised, light settings): 5.2 min on 4 vCPUs (Intel Xeon)"}], "GGAs": [{"method": "AM05", "program": "VASP 6.6.1", "values": {"volume": 18.31, "a": 10.203}, "minus_measured": {"volume": -0.69, "a": -0.126}, "volume_above_measured_percent": -3.6, "magnetic_order": "none"}, {"method": "BLYP", "program": "our DFT code", "values": {"volume": 21.0, "a": 10.679}, "minus_measured": {"volume": 2.0, "a": 0.35}, "volume_above_measured_percent": 10.5, "magnetic_order": "ferromagnetic, undecided", "vCPU_hours": 7.4, "longest_run": "Our DFT code, BLYP single point (29 atoms, 4×4×4 k-mesh, spin-polarised, light settings): 8.0 min on 16 vCPUs (AMD EPYC)"}, {"method": "PBE", "program": "VASP 6.6.1", "values": {"volume": 19.35, "a": 10.393}, "minus_measured": {"volume": 0.35, "a": 0.064}, "volume_above_measured_percent": 1.9, "magnetic_order": "none"}, {"method": "PBE", "program": "our DFT code", "values": {"volume": 19.33, "a": 10.389}, "minus_measured": {"volume": 0.33, "a": 0.06}, "volume_above_measured_percent": 1.7, "magnetic_order": "none", "vCPU_hours": 3.2, "longest_run": "Our DFT code, PBE single point (29 atoms, 4×4×4 k-mesh, spin-polarised, light settings): 6.8 min on 4 vCPUs (Intel Xeon)"}, {"method": "PBEsol", "program": "our DFT code", "values": {"volume": 18.18, "a": 10.178}, "minus_measured": {"volume": -0.82, "a": -0.151}, "volume_above_measured_percent": -4.3, "magnetic_order": "none", "vCPU_hours": 2.0, "longest_run": "Our DFT code, PBEsol single point (29 atoms, 4×4×4 k-mesh, spin-polarised, light settings): 3.3 min on 4 vCPUs (Intel Xeon)"}, {"method": "PBEsol", "program": "VASP 6.6.1", "values": {"volume": 18.22, "a": 10.186}, "minus_measured": {"volume": -0.78, "a": -0.143}, "volume_above_measured_percent": -4.1, "magnetic_order": "none"}, {"method": "revPBE", "program": "our DFT code", "values": {"volume": 19.96, "a": 10.5}, "minus_measured": {"volume": 0.96, "a": 0.171}, "volume_above_measured_percent": 5.0, "magnetic_order": "ferromagnetic, undecided", "vCPU_hours": 5.4, "longest_run": "Our DFT code, revPBE single point (29 atoms, 4×4×4 k-mesh, spin-polarised, light settings): 3.6 min on 16 vCPUs (AMD EPYC)"}, {"method": "RPBE", "program": "our DFT code", "values": {"volume": 20.21, "a": 10.545}, "minus_measured": {"volume": 1.21, "a": 0.216}, "volume_above_measured_percent": 6.4, "magnetic_order": "ferromagnetic, undecided", "vCPU_hours": 5.2, "longest_run": "Our DFT code, RPBE relaxation (29 atoms, 5×5×5 k-mesh, spin-polarised, 7 steps): 4.6 min on 16 vCPUs (AMD EPYC)"}], "GGAs with dispersion forces": [{"method": "BEEF-vdW", "program": "VASP 6.6.1", "values": {"volume": 20.0, "a": 10.507}, "minus_measured": {"volume": 1.0, "a": 0.178}, "volume_above_measured_percent": 5.3, "magnetic_order": "ferromagnetic, undecided"}, {"method": "optB86b-vdW", "program": "VASP 6.6.1", "values": {"volume": 18.86, "a": 10.303}, "minus_measured": {"volume": -0.14, "a": -0.026}, "volume_above_measured_percent": -0.8, "magnetic_order": "none"}, {"method": "optB88-vdW", "program": "VASP 6.6.1", "values": {"volume": 19.36, "a": 10.394}, "minus_measured": {"volume": 0.36, "a": 0.065}, "volume_above_measured_percent": 1.9, "magnetic_order": "none"}, {"method": "PBE+D3", "program": "our DFT code", "values": {"volume": 18.32, "a": 10.205}, "minus_measured": {"volume": -0.68, "a": -0.124}, "volume_above_measured_percent": -3.6, "magnetic_order": "none", "vCPU_hours": 2.8, "longest_run": "Our DFT code, PBE+D3 single point (29 atoms, 4×4×4 k-mesh, spin-polarised, light settings): 5.3 min on 4 vCPUs (Intel Xeon)"}, {"method": "rev-vdW-DF2", "program": "VASP 6.6.1", "values": {"volume": 18.97, "a": 10.323}, "minus_measured": {"volume": -0.03, "a": -0.006}, "volume_above_measured_percent": -0.2, "magnetic_order": "none"}, {"method": "revPBE+D3", "program": "our DFT code", "values": {"volume": 17.87, "a": 10.119}, "minus_measured": {"volume": -1.13, "a": -0.21}, "volume_above_measured_percent": -6.0, "magnetic_order": "none", "vCPU_hours": 4.0, "longest_run": "Our DFT code, revPBE+D3 relaxation (29 atoms, 5×5×5 k-mesh, spin-polarised, 5 steps): 4.6 min on 16 vCPUs (Intel Xeon)"}, {"method": "rVV10", "program": "VASP 6.6.1", "values": {"volume": 19.67, "a": 10.449}, "minus_measured": {"volume": 0.67, "a": 0.12}, "volume_above_measured_percent": 3.5, "magnetic_order": "none"}, {"method": "vdW-DF-cx", "program": "VASP 6.6.1", "values": {"volume": 18.47, "a": 10.232}, "minus_measured": {"volume": -0.53, "a": -0.097}, "volume_above_measured_percent": -2.8, "magnetic_order": "none"}, {"method": "vdW-DF2", "program": "VASP 6.6.1", "values": {"volume": 21.64, "a": 10.788}, "minus_measured": {"volume": 2.64, "a": 0.459}, "volume_above_measured_percent": 13.9, "magnetic_order": "ferromagnetic, undecided"}, {"method": "vdW-DF3-opt2", "program": "VASP 6.6.1", "values": {"volume": 18.84, "a": 10.3}, "minus_measured": {"volume": -0.16, "a": -0.029}, "volume_above_measured_percent": -0.8, "magnetic_order": "none"}], "meta-GGAs": [{"method": "LAK", "program": "VASP 6.6.1", "values": {"volume": 20.24, "a": 10.549}, "minus_measured": {"volume": 1.24, "a": 0.22}, "volume_above_measured_percent": 6.5, "magnetic_order": "ferromagnetic"}, {"method": "MS2", "program": "VASP 6.6.1", "notes": ["In our tests on magnetic metals, MS2's runs in VASP on one structure settled in states up to 0.17 eV per atom apart."], "values": {"volume": 18.67, "a": 10.269}, "minus_measured": {"volume": -0.33, "a": -0.06}, "volume_above_measured_percent": -1.7, "magnetic_order": "ferromagnetic"}, {"method": "OFR2", "program": "VASP 6.6.1", "values": {"volume": 18.45, "a": 10.228}, "minus_measured": {"volume": -0.55, "a": -0.101}, "volume_above_measured_percent": -2.9, "magnetic_order": "none"}, {"method": "r²SCAN", "program": "our DFT code", "values": {"volume": 18.87, "a": 10.306}, "minus_measured": {"volume": -0.13, "a": -0.023}, "volume_above_measured_percent": -0.7, "magnetic_order": "ferromagnetic", "vCPU_hours": 12, "longest_run": "Our DFT code, r²SCAN single point (29 atoms, 3×3×3 k-mesh, spin-polarised, light settings): 6.2 min on 16 vCPUs (Intel Xeon)"}, {"method": "r²SCAN", "program": "VASP 6.6.1", "values": {"volume": 18.85, "a": 10.301}, "minus_measured": {"volume": -0.15, "a": -0.028}, "volume_above_measured_percent": -0.8, "magnetic_order": "ferromagnetic"}, {"method": "r²SCAN+D3", "program": "our DFT code", "values": {"volume": 18.45, "a": 10.228}, "minus_measured": {"volume": -0.55, "a": -0.101}, "volume_above_measured_percent": -2.9, "magnetic_order": "ferromagnetic", "vCPU_hours": 12, "longest_run": "Our DFT code, r²SCAN+D3 single point (29 atoms, 3×3×3 k-mesh, spin-polarised, light settings): 5.3 min on 16 vCPUs (Intel Xeon)"}, {"method": "r²SCAN+D4", "program": "our DFT code", "values": {"volume": 18.56, "a": 10.25}, "minus_measured": {"volume": -0.44, "a": -0.079}, "volume_above_measured_percent": -2.3, "magnetic_order": "ferromagnetic", "vCPU_hours": 9.8, "longest_run": "Our DFT code, r²SCAN+D4 single point (29 atoms, 4×4×4 k-mesh, spin-polarised, light settings): 5.8 min on 16 vCPUs (Intel Xeon)"}, {"method": "r²SCAN+rVV10", "program": "our DFT code", "values": {"volume": 18.56, "a": 10.248}, "minus_measured": {"volume": -0.44, "a": -0.081}, "volume_above_measured_percent": -2.3, "magnetic_order": "ferromagnetic", "vCPU_hours": 11, "longest_run": "Our DFT code, r²SCAN+rVV10 single point (29 atoms, 3×3×3 k-mesh, spin-polarised): 3.3 min on 4 vCPUs (Intel Xeon)"}, {"method": "r²SCAN-L", "program": "VASP 6.6.1", "values": {"volume": 19.11, "a": 10.349}, "minus_measured": {"volume": 0.11, "a": 0.02}, "volume_above_measured_percent": 0.6, "magnetic_order": "none"}, {"method": "SCAN", "program": "VASP 6.6.1", "values": {"volume": 18.7, "a": 10.274}, "minus_measured": {"volume": -0.3, "a": -0.055}, "volume_above_measured_percent": -1.6, "magnetic_order": "ferromagnetic"}], "hybrid functionals": [{"method": "B3LYP", "program": "our DFT code", "values": {"volume": 20.67, "a": 10.623}, "minus_measured": {"volume": 1.67, "a": 0.294}, "volume_above_measured_percent": 8.8, "magnetic_order": "ferromagnetic, too faint to trust", "vCPU_hours": 49, "longest_run": "Our DFT code, B3LYP relaxation (29 atoms, 3×3×3 k-mesh, spin-polarised, 6 steps): 25 min on 32 vCPUs (Intel Xeon)"}, {"method": "HSE06", "program": "our DFT code", "values": {"volume": 19.4, "a": 10.4}, "minus_measured": {"volume": 0.4, "a": 0.071}, "volume_above_measured_percent": 2.1, "magnetic_order": "ferromagnetic, too faint to trust", "vCPU_hours": 35, "longest_run": "Our DFT code, HSE06 relaxation (29 atoms, 3×3×3 k-mesh, spin-polarised, 5 steps): 15 min on 32 vCPUs (Intel Xeon)"}, {"method": "HSE06+D3", "program": "our DFT code", "values": {"volume": 18.26, "a": 10.194}, "minus_measured": {"volume": -0.74, "a": -0.135}, "volume_above_measured_percent": -3.9, "magnetic_order": "ferromagnetic, too faint to trust", "vCPU_hours": 32, "longest_run": "Our DFT code, HSE06+D3 relaxation (29 atoms, 3×3×3 k-mesh, spin-polarised, 6 steps): 11 min on 32 vCPUs (AMD EPYC)"}, {"method": "HSEsol", "program": "our DFT code", "values": {"volume": 18.56, "a": 10.249}, "minus_measured": {"volume": -0.44, "a": -0.08}, "volume_above_measured_percent": -2.3, "magnetic_order": "ferromagnetic, too faint to trust", "vCPU_hours": 47, "longest_run": "Our DFT code, HSEsol relaxation (29 atoms, 3×3×3 k-mesh, spin-polarised, 6 steps): 31 min on 32 vCPUs (Intel Xeon)"}, {"method": "PBE0", "program": "our DFT code", "values": {"volume": 19.34, "a": 10.39}, "minus_measured": {"volume": 0.34, "a": 0.061}, "volume_above_measured_percent": 1.8, "magnetic_order": "ferromagnetic, too faint to trust", "vCPU_hours": 46, "longest_run": "Our DFT code, PBE0 relaxation (29 atoms, 3×3×3 k-mesh, spin-polarised, 6 steps): 26 min on 32 vCPUs (Intel Xeon)"}, {"method": "r²SCAN0", "program": "our DFT code", "values": {"volume": 19.11, "a": 10.35}, "minus_measured": {"volume": 0.11, "a": 0.021}, "volume_above_measured_percent": 0.6, "magnetic_order": "ferromagnetic, too faint to trust", "vCPU_hours": 34, "longest_run": "Our DFT code, r²SCAN0 relaxation (29 atoms, 3×3×3 k-mesh, spin-polarised, 6 steps): 15 min on 32 vCPUs (AMD EPYC)"}, {"method": "r²SCANh", "program": "our DFT code", "values": {"volume": 18.97, "a": 10.324}, "minus_measured": {"volume": -0.03, "a": -0.005}, "volume_above_measured_percent": -0.1, "magnetic_order": "ferromagnetic, too faint to trust", "vCPU_hours": 40, "longest_run": "Our DFT code, r²SCANh relaxation (29 atoms, 3×3×3 k-mesh, spin-polarised, 6 steps): 27 min on 32 vCPUs (Intel Xeon)"}]}}